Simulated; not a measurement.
{"formula": "CuCl", "space_group": "F-43m", "property": "permittivity and refractive index", "units": {}, "notes": ["A static permittivity can change greatly with temperature where a phonon is soft.", "The starting structure is a measured one from the Crystallography Open Database, with 2 atoms in the primitive cell.", "A method without structure_from relaxed the crystal itself. Its time sums all of its runs on this crystal, with any search of magnetic orders. A method with structure_from starts from that ground state, whose runs its time leaves out, and so does one with relaxed_again_from, which then relaxes the crystal by its own method. Runs on elements and free atoms, which many crystals share, are mostly left out too. Machines differ, so like runs' times can differ severalfold. K-points are counted before symmetry."], "measured": [{"quantity": "static permittivity", "value": 6.1, "conditions": "at 80 K, from the polariton dispersion, on a single crystal", "source": "Vardeny and Brafman, Physical Review B, 1980"}, {"quantity": "electronic permittivity", "value": 3.61, "source": "quoted by Vardeny and Brafman, Physical Review B, 1980"}], "calculated": {"the local density approximation": [{"method": "LDA", "program": "dft", "structure_from": "LDA", "calculation": "the dielectric response", "caution": "Some of these results are doubtful; see the notes after them.", "values": {"static permittivity": 7.35, "electronic permittivity": 5.63}, "minus_measured": {"static permittivity": 1.25, "electronic permittivity": 2.02}, "vCPU_hours": 0.16, "longest_run": "LDA DFPT Γ-point phonons, permittivity and Born charges with their ground state (2 atoms, 1,024 k-points, 4,056-point k-mesh for the field's response in a reduced basis): 2.5 min on 4 vCPUs (Intel Xeon)", "notes_on_the_results": {"notes": ["The k-mesh may be coarse for the vibrations. It wasn't refined further, since a small error in their forces would change the static permittivity by under 4%.", "In LDA, whose gaps are usually too narrow, the least direct gap is only 0.63 eV, so the index and the figures that follow from it may be too large."]}}], "GGAs": [{"method": "BLYP", "program": "dft", "structure_from": "BLYP", "calculation": "the dielectric response", "caution": "Some of these results are doubtful; see the notes after them.", "values": {"static permittivity": 12.6, "electronic permittivity": 5.08}, "minus_measured": {"static permittivity": 6.5, "electronic permittivity": 1.47}, "vCPU_hours": 0.13, "longest_run": "BLYP DFPT Γ-point phonons, permittivity and Born charges with their ground state (2 atoms, 1,024 k-points, 4,840-point k-mesh for the field's response in a reduced basis): 2.0 min on 4 vCPUs (Intel Xeon)", "notes_on_the_results": {"notes": ["In BLYP, whose gaps are usually too narrow, the least direct gap is only 0.48 eV, so the index and the figures that follow from it may be too large."]}}, {"method": "PBE", "program": "dft", "structure_from": "PBE", "calculation": "the dielectric response", "caution": "Some of these results are doubtful; see the notes after them.", "values": {"static permittivity": 9.31, "electronic permittivity": 5.27}, "minus_measured": {"static permittivity": 3.21, "electronic permittivity": 1.66}, "vCPU_hours": 0.15, "longest_run": "PBE DFPT Γ-point phonons, permittivity and Born charges with their ground state (2 atoms, 1,024 k-points, 4,840-point k-mesh for the field's response in a reduced basis): 2.3 min on 4 vCPUs (Intel Xeon)", "notes_on_the_results": {"notes": ["In PBE, whose gaps are usually too narrow, the least direct gap is only 0.53 eV, so the index and the figures that follow from it may be too large."]}}, {"method": "PBEsol", "program": "dft", "structure_from": "PBEsol", "calculation": "the dielectric response", "caution": "Some of these results are doubtful; see the notes after them.", "values": {"static permittivity": 7.89, "electronic permittivity": 5.59}, "minus_measured": {"static permittivity": 1.79, "electronic permittivity": 1.98}, "vCPU_hours": 0.11, "longest_run": "PBEsol DFPT Γ-point phonons, permittivity and Born charges with their ground state (2 atoms, 1,024 k-points, 4,840-point k-mesh for the field's response in a reduced basis): 1.7 min on 4 vCPUs (Intel Xeon)", "notes_on_the_results": {"notes": ["The k-mesh may be coarse for the vibrations. It wasn't refined further, since a small error in their forces would change the static permittivity by under 4%.", "In PBEsol, whose gaps are usually too narrow, the least direct gap is only 0.56 eV, so the index and the figures that follow from it may be too large."]}}, {"method": "PBEsol, on the structure from r²SCAN", "program": "dft", "structure_from": "r²SCAN", "calculation": "the electrons' response", "values": {"electronic permittivity": 5.65}, "minus_measured": {"electronic permittivity": 2.04}, "vCPU_hours": 0.011, "longest_run": "PBEsol DFPT permittivity and Born charges with their ground state (2 atoms, 8×8×8 k-mesh, 10×10×10 non-uniform k-mesh for the field's response in a reduced basis): 9 s on 4 vCPUs (Intel Xeon)"}, {"method": "revPBE", "program": "dft", "structure_from": "revPBE", "calculation": "the dielectric response", "caution": "Some of these results are doubtful; see the notes after them.", "values": {"static permittivity": 11.0, "electronic permittivity": 4.96}, "minus_measured": {"static permittivity": 4.9, "electronic permittivity": 1.35}, "vCPU_hours": 0.082, "longest_run": "revPBE DFPT Γ-point phonons, permittivity and Born charges with their ground state (2 atoms, 1,024 k-points, 3,240-point k-mesh for the field's response in a reduced basis): 74 s on 4 vCPUs (Intel Xeon)", "notes_on_the_results": {"notes": ["In revPBE, whose gaps are usually too narrow, the least direct gap is only 0.56 eV, so the index and the figures that follow from it may be too large."]}}, {"method": "RPBE", "program": "dft", "structure_from": "RPBE", "calculation": "the dielectric response", "caution": "Some of these results are doubtful; see the notes after them.", "values": {"static permittivity": 12.2, "electronic permittivity": 4.84}, "minus_measured": {"static permittivity": 6.1, "electronic permittivity": 1.23}, "vCPU_hours": 0.033, "longest_run": "RPBE DFPT Γ-point phonons, permittivity and Born charges with their ground state (2 atoms, 1,024 k-points, 2,048-point k-mesh for the field's response in a reduced basis): 30 s on 4 vCPUs (Intel Xeon)", "notes_on_the_results": {"notes": ["In RPBE, whose gaps are usually too narrow, the least direct gap is only 0.57 eV, so the index and the figures that follow from it may be too large."]}}], "GGAs with dispersion forces": [{"method": "PBE+D3", "program": "dft", "structure_from": "PBE+D3", "calculation": "the dielectric response", "caution": "Some of these results are doubtful; see the notes after them.", "values": {"static permittivity": 7.76, "electronic permittivity": 5.22}, "minus_measured": {"static permittivity": 1.66, "electronic permittivity": 1.61}, "vCPU_hours": 0.052, "longest_run": "PBE+D3 DFPT Γ-point phonons, permittivity and Born charges with their ground state (2 atoms, 1,024 k-points, 2,048-point k-mesh for the field's response in a reduced basis): 47 s on 4 vCPUs (Intel Xeon)", "notes_on_the_results": {"notes": ["In PBE+D3, whose gaps are usually too narrow, the least direct gap is only 0.62 eV, so the index and the figures that follow from it may be too large."]}}, {"method": "revPBE+D3", "program": "dft", "structure_from": "revPBE+D3", "calculation": "the dielectric response", "caution": "Some of these results are doubtful; see the notes after them.", "values": {"static permittivity": 7.16, "electronic permittivity": 5.0}, "minus_measured": {"static permittivity": 1.06, "electronic permittivity": 1.39}, "vCPU_hours": 0.063, "longest_run": "revPBE+D3 DFPT Γ-point phonons, permittivity and Born charges with their ground state (2 atoms, 1,024 k-points, 2,048-point k-mesh for the field's response in a reduced basis): 57 s on 4 vCPUs (Intel Xeon)", "notes_on_the_results": {"notes": ["In revPBE+D3, whose gaps are usually too narrow, the least direct gap is only 0.74 eV, so the index and the figures that follow from it may be too large."]}}], "meta-GGAs": [{"method": "r²SCAN", "program": "dft", "structure_from": "r²SCAN", "calculation": "the dielectric response", "caution": "Some of these results are doubtful; see the notes after them.", "values": {"static permittivity": 6.95, "electronic permittivity": 4.5}, "minus_measured": {"static permittivity": 0.85, "electronic permittivity": 0.89}, "vCPU_hours": 0.05, "longest_run": "r²SCAN DFPT Γ-point phonons, permittivity and Born charges with their ground state (2 atoms, 8×8×8 k-mesh, 8×8×8 k-mesh for the field's response in a reduced basis, 12×12×12 k-mesh for the sum of the electric susceptibility): 45 s on 4 vCPUs (Intel Xeon)", "notes_on_the_results": {"notes": ["In r²SCAN, whose gaps are usually too narrow, the least direct gap is only 0.97 eV, so the index and the figures that follow from it may be too large."]}}, {"method": "r²SCAN", "program": "dft", "structure_from": "r²SCAN+rVV10", "calculation": "the dielectric response", "caution": "Some of these results are doubtful; see the notes after them.", "values": {"electronic permittivity": 4.53}, "minus_measured": {"electronic permittivity": 0.92}, "vCPU_hours": 0.039, "longest_run": "r²SCAN DFPT permittivity and Born charges with their ground state (2 atoms, 8×8×8 k-mesh, 8×8×8 k-mesh for the field's response in a reduced basis): 21 s on 4 vCPUs (Intel Xeon)", "time_is_shared_with": ["r²SCAN+rVV10"], "notes_on_the_results": {"notes": ["In r²SCAN, whose gaps are usually too narrow, the least direct gap is only 0.95 eV, so the index and the figures that follow from it may be too large."]}}, {"method": "r²SCAN", "program": "dft", "structure_from": "r²SCAN+D4", "calculation": "the dielectric response", "caution": "Some of these results are doubtful; see the notes after them.", "values": {"electronic permittivity": 4.52}, "minus_measured": {"electronic permittivity": 0.91}, "vCPU_hours": 0.029, "longest_run": "r²SCAN DFPT permittivity and Born charges with their ground state (2 atoms, 8×8×8 k-mesh, 8×8×8 k-mesh for the field's response in a reduced basis): 20 s on 4 vCPUs (Intel Xeon)", "time_is_shared_with": ["r²SCAN+D4"], "notes_on_the_results": {"notes": ["In r²SCAN, whose gaps are usually too narrow, the least direct gap is only 1.00 eV, so the index and the figures that follow from it may be too large."]}}, {"method": "r²SCAN with independent particles and r²SCAN's gap", "program": "dft", "structure_from": "r²SCAN", "calculation": "an absorption spectrum", "values": {"electronic permittivity": 4.71}, "minus_measured": {"electronic permittivity": 1.1}, "vCPU_hours": 0.011, "longest_run": "r²SCAN single point with independent-particle optics (2 atoms, 9×9×9 k-mesh, 9 empty bands): 5 s on 4 vCPUs (Intel Xeon)"}, {"method": "r²SCAN+D3", "program": "dft", "structure_from": "r²SCAN+D3", "calculation": "the dielectric response", "caution": "Some of these results are doubtful; see the notes after them.", "values": {"static permittivity": 6.6, "electronic permittivity": 4.53}, "minus_measured": {"static permittivity": 0.5, "electronic permittivity": 0.92}, "vCPU_hours": 0.031, "longest_run": "r²SCAN+D3 DFPT Γ-point phonons, permittivity and Born charges with their ground state (2 atoms, 8×8×8 k-mesh, 8×8×8 k-mesh for the field's response in a reduced basis): 28 s on 4 vCPUs (Intel Xeon)", "notes_on_the_results": {"notes": ["In r²SCAN+D3, whose gaps are usually too narrow, the least direct gap is only 1.01 eV, so the index and the figures that follow from it may be too large."]}}, {"method": "r²SCAN+D4", "program": "dft", "structure_from": "r²SCAN+D4", "calculation": "the dielectric response", "caution": "Some of these results are doubtful; see the notes after them.", "values": {"static permittivity": 6.69}, "minus_measured": {"static permittivity": 0.59}, "vCPU_hours": 0.029, "longest_run": "r²SCAN DFPT permittivity and Born charges with their ground state (2 atoms, 8×8×8 k-mesh, 8×8×8 k-mesh for the field's response in a reduced basis): 20 s on 4 vCPUs (Intel Xeon)", "time_is_shared_with": ["r²SCAN"], "notes_on_the_results": {"notes": ["In r²SCAN, whose gaps are usually too narrow, the least direct gap is only 1.00 eV, so the index and the figures that follow from it may be too large."]}}, {"method": "r²SCAN+rVV10", "program": "dft", "structure_from": "r²SCAN+rVV10", "calculation": "the dielectric response", "caution": "Some of these results are doubtful; see the notes after them.", "values": {"static permittivity": 6.62}, "minus_measured": {"static permittivity": 0.52}, "vCPU_hours": 0.039, "longest_run": "r²SCAN DFPT permittivity and Born charges with their ground state (2 atoms, 8×8×8 k-mesh, 8×8×8 k-mesh for the field's response in a reduced basis): 21 s on 4 vCPUs (Intel Xeon)", "time_is_shared_with": ["r²SCAN"], "notes_on_the_results": {"notes": ["In r²SCAN, whose gaps are usually too narrow, the least direct gap is only 0.95 eV, so the index and the figures that follow from it may be too large."]}}, {"method": "r²SCAN, on the structure from r²SCAN", "program": "dft", "structure_from": "r²SCAN", "calculation": "the electrons' response", "values": {"electronic permittivity": 4.5}, "minus_measured": {"electronic permittivity": 0.89}, "vCPU_hours": 0.023, "longest_run": "r²SCAN DFPT permittivity and Born charges with their ground state (2 atoms, 8×8×8 k-mesh, 8×8×8 k-mesh for the field's response in a reduced basis): 19 s on 4 vCPUs (Intel Xeon)"}], "hybrid functionals": [{"method": "B3LYP", "program": "dft", "structure_from": "B3LYP", "calculation": "the dielectric response", "values": {"static permittivity": 7.88, "electronic permittivity": 3.59}, "minus_measured": {"static permittivity": 1.78, "electronic permittivity": -0.02}, "vCPU_hours": 0.49, "longest_run": "B3LYP DFPT Γ-point phonons with their ground state (2 atoms, 1,024 k-points): 95 s on 16 vCPUs (Intel Xeon)"}, {"method": "HSE06", "program": "dft", "structure_from": "HSE06", "calculation": "the dielectric response", "values": {"static permittivity": 6.57, "electronic permittivity": 3.67}, "minus_measured": {"static permittivity": 0.47, "electronic permittivity": 0.06}, "vCPU_hours": 0.61, "longest_run": "HSE06 DFPT Γ-point phonons with their ground state (2 atoms, 8×8×8 k-mesh): 97 s on 16 vCPUs (Intel Xeon)"}, {"method": "HSE06+D3", "program": "dft", "structure_from": "HSE06+D3", "calculation": "the dielectric response", "values": {"static permittivity": 5.74, "electronic permittivity": 3.78}, "minus_measured": {"static permittivity": -0.36, "electronic permittivity": 0.17}, "vCPU_hours": 0.7, "longest_run": "HSE06+D3 DFPT Γ-point phonons with their ground state (2 atoms, 8×8×8 k-mesh): 1.7 min on 16 vCPUs (Intel Xeon)"}, {"method": "HSE06, on the structure from r²SCAN", "program": "dft", "structure_from": "r²SCAN", "calculation": "the electrons' response", "values": {"electronic permittivity": 3.78}, "minus_measured": {"electronic permittivity": 0.17}, "vCPU_hours": 0.21, "longest_run": "HSE06 DFPT permittivity and Born charges with their ground state (2 atoms, 6×6×6 k-mesh, 6×6×6 k-mesh for the field's response in a reduced basis, 4×4×4 k-mesh for the exact exchange in that response): 42 s on 16 vCPUs (Intel Xeon)"}, {"method": "HSEsol", "program": "dft", "structure_from": "HSEsol", "calculation": "the dielectric response", "values": {"static permittivity": 5.94, "electronic permittivity": 3.87}, "minus_measured": {"static permittivity": -0.16, "electronic permittivity": 0.26}, "vCPU_hours": 0.71, "longest_run": "HSEsol DFPT Γ-point phonons with their ground state (2 atoms, 8×8×8 k-mesh): 2.0 min on 16 vCPUs (Intel Xeon)"}, {"method": "PBE0", "program": "dft", "structure_from": "PBE0", "calculation": "the dielectric response", "values": {"static permittivity": 6.51, "electronic permittivity": 3.63}, "minus_measured": {"static permittivity": 0.41, "electronic permittivity": 0.02}, "vCPU_hours": 0.28, "longest_run": "PBE0 DFPT Γ-point phonons with their ground state (2 atoms, 8×8×8 k-mesh): 43 s on 16 vCPUs (Intel Xeon)"}, {"method": "r²SCAN with independent particles and HSE06's gap", "program": "dft", "structure_from": "r²SCAN", "calculation": "an absorption spectrum", "values": {"electronic permittivity": 4.02}, "minus_measured": {"electronic permittivity": 0.41}, "vCPU_hours": 0.34, "longest_run": "HSE06 single point (2 atoms, 7×7×7 k-mesh): 73 s on 16 vCPUs (Intel Xeon)"}, {"method": "r²SCAN0", "program": "dft", "structure_from": "r²SCAN0", "calculation": "the dielectric response", "values": {"static permittivity": 5.87, "electronic permittivity": 3.55}, "minus_measured": {"static permittivity": -0.23, "electronic permittivity": -0.06}, "vCPU_hours": 0.28, "longest_run": "r²SCAN0 DFPT Γ-point phonons with their ground state (2 atoms, 8×8×8 k-mesh): 45 s on 16 vCPUs (Intel Xeon)"}, {"method": "r²SCANh", "program": "dft", "structure_from": "r²SCANh", "calculation": "the dielectric response", "values": {"static permittivity": 6.29, "electronic permittivity": 3.93}, "minus_measured": {"static permittivity": 0.19, "electronic permittivity": 0.32}, "vCPU_hours": 0.26, "longest_run": "r²SCANh DFPT Γ-point phonons with their ground state (2 atoms, 8×8×8 k-mesh): 41 s on 16 vCPUs (Intel Xeon)"}], "GW and the Bethe–Salpeter equation": [{"method": "r²SCAN with independent particles and G₀W₀'s gap", "program": "dft", "structure_from": "r²SCAN", "calculation": "an absorption spectrum", "values": {"electronic permittivity": 4.16}, "minus_measured": {"electronic permittivity": 0.55}, "vCPU_hours": 0.23, "longest_run": "G₀W₀@r²SCAN quasiparticle energies with their ground state (2 atoms, 7×7×7 k-mesh, 100 bands, 100 eV screening cutoff): 78 s on 4 vCPUs (Intel Xeon)"}]}, "without_a_value": [{"methods": ["a repeat of the dielectric response, on r²SCAN"], "why": "It ran, and gave no value of this that we count."}]}